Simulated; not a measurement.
{"formula": "Na3WO4Cl", "space_group": "P4/nmm", "property": "cell", "units": {"volume": "Å³ per atom", "a": "Å", "c": "Å"}, "notes": ["The measured volume is a single paper's, mostly at room temperature, and other papers' can differ from it by 1 or 2%.", "A calculated cell leaves out zero-point and thermal expansion, unless its method names them.", "The starting structure is a measured one from the Crystallography Open Database, with 18 atoms in the primitive cell.", "The ground states with a U are in PBE+U (U = 6.2 eV on W).", "A method without structure_from relaxed the crystal itself. Its time sums all of its runs on this crystal, with any search of magnetic orders. A method with structure_from starts from that ground state, whose runs its time leaves out, and so does one with relaxed_again_from, which then relaxes the crystal by its own method. Runs on elements and free atoms, which many crystals share, are mostly left out too. Machines differ, so like runs' times can differ severalfold. K-points are counted before symmetry."], "measured": [{"quantity": "volume", "value": 16.83, "conditions": "at an unlisted temperature", "source": "Han et al., Journal of Solid State Chemistry, 2016; COD 1561544"}, {"quantity": "a", "value": 7.518, "conditions": "at an unlisted temperature", "source": "Han et al., Journal of Solid State Chemistry, 2016; COD 1561544"}, {"quantity": "c", "value": 5.36, "conditions": "at an unlisted temperature", "source": "Han et al., Journal of Solid State Chemistry, 2016; COD 1561544"}], "calculated": {"the local density approximation": [{"method": "LDA", "program": "our DFT code", "values": {"volume": 15.5, "a": 7.328, "c": 5.195}, "minus_measured": {"volume": -1.33, "a": -0.19, "c": -0.165}, "volume_above_measured_percent": -7.9, "vCPU_hours": 0.07, "longest_run": "Our DFT code, LDA single point (18 atoms, 175 k-points): 15 s on 4 vCPUs (Intel Xeon)"}], "GGAs": [{"method": "AM05", "program": "VASP 6.6.1", "values": {"volume": 17.15, "a": 7.573, "c": 5.384}, "minus_measured": {"volume": 0.32, "a": 0.055, "c": 0.024}, "volume_above_measured_percent": 1.9}, {"method": "BLYP", "program": "our DFT code", "values": {"volume": 17.77, "a": 7.657, "c": 5.456}, "minus_measured": {"volume": 0.94, "a": 0.139, "c": 0.096}, "volume_above_measured_percent": 5.6, "vCPU_hours": 0.098, "longest_run": "Our DFT code, BLYP single point with band energies (18 atoms, 45 k-points, bands at 39 k-points): 21 s on 4 vCPUs (Intel Xeon)"}, {"method": "PBE", "program": "VASP 6.6.1", "values": {"volume": 17.38, "a": 7.606, "c": 5.407}, "minus_measured": {"volume": 0.55, "a": 0.088, "c": 0.047}, "volume_above_measured_percent": 3.3}, {"method": "PBE", "program": "our DFT code", "values": {"volume": 17.37, "a": 7.603, "c": 5.408}, "minus_measured": {"volume": 0.54, "a": 0.085, "c": 0.048}, "volume_above_measured_percent": 3.2, "vCPU_hours": 0.083, "longest_run": "Our DFT code, PBE single point with band energies (18 atoms, 45 k-points, bands at 39 k-points): 20 s on 4 vCPUs (AMD EPYC)"}, {"method": "PBEsol", "program": "our DFT code", "values": {"volume": 16.6, "a": 7.493, "c": 5.321}, "minus_measured": {"volume": -0.23, "a": -0.025, "c": -0.039}, "volume_above_measured_percent": -1.4, "vCPU_hours": 0.074, "longest_run": "Our DFT code, PBEsol relaxation (18 atoms, 45 k-points, 5 steps): 15 s on 4 vCPUs (Intel Xeon)"}, {"method": "PBEsol", "program": "VASP 6.6.1", "values": {"volume": 16.67, "a": 7.505, "c": 5.326}, "minus_measured": {"volume": -0.16, "a": -0.013, "c": -0.034}, "volume_above_measured_percent": -1.0}, {"method": "revPBE", "program": "our DFT code", "values": {"volume": 18.42, "a": 7.753, "c": 5.516}, "minus_measured": {"volume": 1.59, "a": 0.235, "c": 0.156}, "volume_above_measured_percent": 9.4, "vCPU_hours": 0.096, "longest_run": "Our DFT code, revPBE single point with band energies (18 atoms, 36 k-points, bands at 39 k-points): 21 s on 4 vCPUs (Intel Xeon)"}, {"method": "RPBE", "program": "our DFT code", "values": {"volume": 18.57, "a": 7.771, "c": 5.535}, "minus_measured": {"volume": 1.74, "a": 0.253, "c": 0.175}, "volume_above_measured_percent": 10.3, "vCPU_hours": 0.094, "longest_run": "Our DFT code, RPBE single point with band energies (18 atoms, 36 k-points, bands at 39 k-points): 21 s on 4 vCPUs (Intel Xeon)"}], "GGAs with dispersion forces": [{"method": "BEEF-vdW", "program": "VASP 6.6.1", "values": {"volume": 17.49, "a": 7.62, "c": 5.423}, "minus_measured": {"volume": 0.66, "a": 0.102, "c": 0.063}, "volume_above_measured_percent": 3.9}, {"method": "optB86b-vdW", "program": "VASP 6.6.1", "values": {"volume": 16.67, "a": 7.504, "c": 5.327}, "minus_measured": {"volume": -0.16, "a": -0.014, "c": -0.033}, "volume_above_measured_percent": -1.0}, {"method": "optB88-vdW", "program": "VASP 6.6.1", "values": {"volume": 16.62, "a": 7.498, "c": 5.322}, "minus_measured": {"volume": -0.21, "a": -0.02, "c": -0.038}, "volume_above_measured_percent": -1.2}, {"method": "PBE+D3", "program": "our DFT code", "caution": "Some of these results are doubtful; see the notes after them.", "values": {"volume": 16.56, "a": 7.492, "c": 5.312}, "minus_measured": {"volume": -0.27, "a": -0.026, "c": -0.048}, "volume_above_measured_percent": -1.6, "vCPU_hours": 0.083, "longest_run": "Our DFT code, PBE+D3 single point with band energies (18 atoms, 45 k-points, bands at 39 k-points): 20 s on 4 vCPUs (AMD EPYC)", "notes_on_the_results": {"notes": ["D3's coefficients change steeply with this crystal's size, which may have given it a false cell, energy, modulus or magnetic order."]}}, {"method": "rev-vdW-DF2", "program": "VASP 6.6.1", "values": {"volume": 16.72, "a": 7.511, "c": 5.334}, "minus_measured": {"volume": -0.11, "a": -0.007, "c": -0.026}, "volume_above_measured_percent": -0.6}, {"method": "revPBE+D3", "program": "our DFT code", "caution": "Some of these results are doubtful; see the notes after them.", "values": {"volume": 16.75, "a": 7.523, "c": 5.328}, "minus_measured": {"volume": -0.08, "a": 0.005, "c": -0.032}, "volume_above_measured_percent": -0.5, "vCPU_hours": 0.082, "longest_run": "Our DFT code, revPBE+D3 single point with band energies (18 atoms, 45 k-points, bands at 39 k-points): 20 s on 4 vCPUs (AMD EPYC)", "notes_on_the_results": {"notes": ["D3's coefficients change steeply with this crystal's size, which may have given it a false cell, energy, modulus or magnetic order."]}}, {"method": "rVV10", "program": "VASP 6.6.1", "values": {"volume": 16.62, "a": 7.498, "c": 5.321}, "minus_measured": {"volume": -0.21, "a": -0.02, "c": -0.039}, "volume_above_measured_percent": -1.3}, {"method": "vdW-DF-cx", "program": "VASP 6.6.1", "values": {"volume": 16.99, "a": 7.551, "c": 5.363}, "minus_measured": {"volume": 0.16, "a": 0.033, "c": 0.003}, "volume_above_measured_percent": 0.9}, {"method": "vdW-DF2", "program": "VASP 6.6.1", "values": {"volume": 17.24, "a": 7.585, "c": 5.394}, "minus_measured": {"volume": 0.41, "a": 0.067, "c": 0.034}, "volume_above_measured_percent": 2.4}, {"method": "vdW-DF3-opt2", "program": "VASP 6.6.1", "values": {"volume": 16.52, "a": 7.482, "c": 5.311}, "minus_measured": {"volume": -0.31, "a": -0.036, "c": -0.049}, "volume_above_measured_percent": -1.9}], "meta-GGAs": [{"method": "LAK", "program": "VASP 6.6.1", "values": {"volume": 16.05, "a": 7.409, "c": 5.264}, "minus_measured": {"volume": -0.78, "a": -0.109, "c": -0.096}, "volume_above_measured_percent": -4.6}, {"method": "MS2", "program": "VASP 6.6.1", "values": {"volume": 16.44, "a": 7.467, "c": 5.307}, "minus_measured": {"volume": -0.39, "a": -0.051, "c": -0.053}, "volume_above_measured_percent": -2.3}, {"method": "revTPSS", "program": "VASP 6.6.1", "values": {"volume": 17.1, "a": 7.563, "c": 5.381}, "minus_measured": {"volume": 0.27, "a": 0.045, "c": 0.021}, "volume_above_measured_percent": 1.6}, {"method": "r²SCAN", "program": "our DFT code", "values": {"volume": 16.44, "a": 7.466, "c": 5.31}, "minus_measured": {"volume": -0.39, "a": -0.052, "c": -0.05}, "volume_above_measured_percent": -2.3, "vCPU_hours": 0.098, "longest_run": "Our DFT code, r²SCAN single point with band energies (18 atoms, 45 k-points, bands at 44 k-points): 12 s on 16 vCPUs (Intel Xeon)"}, {"method": "r²SCAN", "program": "VASP 6.6.1", "values": {"volume": 16.34, "a": 7.453, "c": 5.296}, "minus_measured": {"volume": -0.49, "a": -0.065, "c": -0.064}, "volume_above_measured_percent": -2.9}, {"method": "r²SCAN", "program": "ABINIT 10.8.3", "values": {"volume": 16.58, "a": 7.487, "c": 5.325}, "minus_measured": {"volume": -0.25, "a": -0.031, "c": -0.035}, "volume_above_measured_percent": -1.5}, {"method": "r²SCAN+D3", "program": "our DFT code", "values": {"volume": 16.1, "a": 7.417, "c": 5.269}, "minus_measured": {"volume": -0.73, "a": -0.101, "c": -0.091}, "volume_above_measured_percent": -4.3, "vCPU_hours": 0.1, "longest_run": "Our DFT code, r²SCAN+D3 single point (18 atoms, 175 k-points): 20 s on 4 vCPUs (Intel Xeon)"}, {"method": "r²SCAN+D4", "program": "our DFT code", "values": {"volume": 16.26, "a": 7.439, "c": 5.289}, "minus_measured": {"volume": -0.57, "a": -0.079, "c": -0.071}, "volume_above_measured_percent": -3.4, "vCPU_hours": 0.12, "longest_run": "Our DFT code, r²SCAN+D4 single point (18 atoms, 175 k-points): 19 s on 4 vCPUs (Intel Xeon)"}, {"method": "r²SCAN+rVV10", "program": "our DFT code", "values": {"volume": 16.11, "a": 7.419, "c": 5.271}, "minus_measured": {"volume": -0.72, "a": -0.099, "c": -0.089}, "volume_above_measured_percent": -4.2, "vCPU_hours": 0.15, "longest_run": "Our DFT code, r²SCAN+rVV10 single point (18 atoms, 175 k-points): 20 s on 4 vCPUs (Intel Xeon)"}, {"method": "SCAN", "program": "VASP 6.6.1", "values": {"volume": 16.12, "a": 7.419, "c": 5.271}, "minus_measured": {"volume": -0.71, "a": -0.099, "c": -0.089}, "volume_above_measured_percent": -4.2}], "functionals with a Hubbard U": [{"method": "PBE+U", "program": "our DFT code", "values": {"volume": 17.38, "a": 7.604, "c": 5.411}, "minus_measured": {"volume": 0.55, "a": 0.086, "c": 0.051}, "volume_above_measured_percent": 3.3, "vCPU_hours": 0.11, "longest_run": "Our DFT code, PBE+U single point with band energies (18 atoms, 175 k-points, bands at 39 k-points): 26 s on 4 vCPUs (Intel Xeon)"}], "hybrid functionals": [{"method": "B3LYP", "program": "our DFT code", "values": {"volume": 17.13, "a": 7.565, "c": 5.389}, "minus_measured": {"volume": 0.3, "a": 0.047, "c": 0.029}, "volume_above_measured_percent": 1.8, "vCPU_hours": 0.49, "longest_run": "Our DFT code, B3LYP relaxation (18 atoms, 3×3×3 k-mesh, 6 steps): 50 s on 16 vCPUs (Intel Xeon)"}, {"method": "HSE06", "program": "our DFT code", "values": {"volume": 16.84, "a": 7.52, "c": 5.359}, "minus_measured": {"volume": 0.01, "a": 0.002, "c": -0.001}, "volume_above_measured_percent": 0.0, "vCPU_hours": 0.47, "longest_run": "Our DFT code, HSE06 relaxation (18 atoms, 3×3×3 k-mesh, 5 steps): 45 s on 16 vCPUs (Intel Xeon)"}, {"method": "HSE06", "program": "VASP 6.6.1", "values": {"volume": 16.88, "a": 7.528, "c": 5.362}, "minus_measured": {"volume": 0.05, "a": 0.01, "c": 0.002}, "volume_above_measured_percent": 0.3}, {"method": "HSE06+D3", "program": "our DFT code", "values": {"volume": 15.91, "a": 7.386, "c": 5.248}, "minus_measured": {"volume": -0.92, "a": -0.132, "c": -0.112}, "volume_above_measured_percent": -5.5, "vCPU_hours": 0.58, "longest_run": "Our DFT code, HSE06+D3 relaxation (18 atoms, 3×3×3 k-mesh, 5 steps): 76 s on 16 vCPUs (Intel Xeon)"}, {"method": "HSEsol", "program": "our DFT code", "values": {"volume": 16.3, "a": 7.444, "c": 5.296}, "minus_measured": {"volume": -0.53, "a": -0.074, "c": -0.064}, "volume_above_measured_percent": -3.1, "vCPU_hours": 0.56, "longest_run": "Our DFT code, HSEsol relaxation (18 atoms, 3×3×3 k-mesh, 4 steps): 86 s on 16 vCPUs (Intel Xeon)"}, {"method": "PBE0", "program": "our DFT code", "values": {"volume": 16.83, "a": 7.52, "c": 5.356}, "minus_measured": {"volume": 0.0, "a": 0.002, "c": -0.004}, "volume_above_measured_percent": 0.0, "vCPU_hours": 0.36, "longest_run": "Our DFT code, PBE0 relaxation (18 atoms, 3×3×3 k-mesh, 6 steps): 35 s on 16 vCPUs (AMD EPYC)"}, {"method": "r²SCAN0", "program": "our DFT code", "values": {"volume": 16.24, "a": 7.431, "c": 5.293}, "minus_measured": {"volume": -0.59, "a": -0.087, "c": -0.067}, "volume_above_measured_percent": -3.5, "vCPU_hours": 0.36, "longest_run": "Our DFT code, r²SCAN0 relaxation (18 atoms, 3×3×3 k-mesh, 5 steps): 33 s on 16 vCPUs (AMD EPYC)"}, {"method": "r²SCANh", "program": "our DFT code", "values": {"volume": 16.36, "a": 7.452, "c": 5.303}, "minus_measured": {"volume": -0.47, "a": -0.066, "c": -0.057}, "volume_above_measured_percent": -2.8, "vCPU_hours": 0.54, "longest_run": "Our DFT code, r²SCANh relaxation (18 atoms, 3×3×3 k-mesh, 5 steps): 79 s on 16 vCPUs (Intel Xeon)"}]}, "without_a_value": [{"methods": ["r²SCAN-L in VASP"], "why": "Our set-up doesn't run it."}, {"methods": ["OFR2 in VASP"], "why": "Our set-up doesn't run it."}]}